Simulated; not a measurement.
{"formula": "Tl2SeO4", "space_group": "Pnma", "property": "cell", "units": {"volume": "Å³ per atom", "a": "Å", "b": "Å", "c": "Å"}, "notes": ["The measured volume is a single paper's, mostly at room temperature, and other papers' can differ from it by 1 or 2%.", "A calculated cell leaves out zero-point and thermal expansion, unless its method names them.", "The starting structure is a measured one from the Crystallography Open Database, with 28 atoms in the primitive cell.", "A method without structure_from relaxed the crystal itself. Its time sums all of its runs on this crystal, with any search of magnetic orders. A method with structure_from starts from that ground state, whose runs its time leaves out, and so does one with relaxed_again_from, which then relaxes the crystal by its own method. Runs on elements and free atoms, which many crystals share, are mostly left out too. Machines differ, so like runs' times can differ severalfold. K-points are counted before symmetry."], "caution": "Some of these results are doubtful; see the notes after them.", "measured": [{"quantity": "volume", "value": 18.91, "conditions": "at 30 K", "source": "Journal of Solid State Chemistry 177, 1127, 2004; COD 1533173"}, {"quantity": "a", "value": 7.938, "conditions": "at 30 K", "source": "Journal of Solid State Chemistry 177, 1127, 2004; COD 1533173"}, {"quantity": "b", "value": 6.084, "conditions": "at 30 K", "source": "Journal of Solid State Chemistry 177, 1127, 2004; COD 1533173"}, {"quantity": "c", "value": 10.965, "conditions": "at 30 K", "source": "Journal of Solid State Chemistry 177, 1127, 2004; COD 1533173"}], "calculated": {"the local density approximation": [{"method": "LDA", "program": "our DFT code", "caution": "Some of these results are doubtful; see the notes after them.", "values": {"volume": 17.3, "a": 7.658, "b": 5.659, "c": 11.177}, "minus_measured": {"volume": -1.61, "a": -0.28, "b": -0.425, "c": 0.212}, "volume_above_measured_percent": -8.5, "vCPU_hours": 0.41, "longest_run": "Our DFT code, LDA relaxation (28 atoms, 16 k-points, 10 steps): 56 s on 4 vCPUs (Intel Xeon)"}], "GGAs": [{"method": "AM05", "program": "VASP 6.6.1", "caution": "Some of these results are doubtful; see the notes after them.", "values": {"volume": 19.73, "a": 8.045, "b": 5.871, "c": 11.697}, "minus_measured": {"volume": 0.82, "a": 0.107, "b": -0.213, "c": 0.732}, "volume_above_measured_percent": 4.3}, {"method": "BLYP", "program": "our DFT code", "caution": "Some of these results are doubtful; see the notes after them.", "values": {"volume": 23.12}, "minus_measured": {"volume": 4.21}, "volume_above_measured_percent": 22.3, "vCPU_hours": 0.58, "longest_run": "Our DFT code, BLYP relaxation (28 atoms, 16 k-points, 10 steps): 86 s on 4 vCPUs (Intel Xeon)"}, {"method": "PBE", "program": "our DFT code", "caution": "Some of these results are doubtful; see the notes after them.", "values": {"volume": 21.46}, "minus_measured": {"volume": 2.55}, "volume_above_measured_percent": 13.5, "vCPU_hours": 0.59, "longest_run": "Our DFT code, PBE relaxation (28 atoms, 16 k-points, 9 steps): 61 s on 4 vCPUs (Intel Xeon)"}, {"method": "PBEsol", "program": "our DFT code", "caution": "Some of these results are doubtful; see the notes after them.", "values": {"volume": 18.54, "a": 7.87, "b": 5.796, "c": 11.378}, "minus_measured": {"volume": -0.37, "a": -0.068, "b": -0.288, "c": 0.413}, "volume_above_measured_percent": -2.0, "vCPU_hours": 0.41, "longest_run": "Our DFT code, PBEsol relaxation (28 atoms, 16 k-points, 9 steps): 56 s on 4 vCPUs (Intel Xeon)"}, {"method": "revPBE", "program": "our DFT code", "caution": "Some of these results are doubtful; see the notes after them.", "values": {"volume": 31.57}, "minus_measured": {"volume": 12.66}, "volume_above_measured_percent": 66.9, "vCPU_hours": 0.68, "longest_run": "Our DFT code, revPBE relaxation (28 atoms, 16 k-points, 19 steps): 3.5 min on 4 vCPUs (Intel Xeon)"}, {"method": "RPBE", "program": "our DFT code", "caution": "Some of these results are doubtful; see the notes after them.", "values": {"volume": 28.27}, "minus_measured": {"volume": 9.36}, "volume_above_measured_percent": 49.5, "vCPU_hours": 0.82, "longest_run": "Our DFT code, RPBE relaxation (28 atoms, 16 k-points, 15 steps): 2.5 min on 4 vCPUs (Intel Xeon)"}], "GGAs with dispersion forces": [{"method": "BEEF-vdW", "program": "VASP 6.6.1", "caution": "Some of these results are doubtful; see the notes after them.", "values": {"volume": 21.62, "a": 8.315, "b": 6.113, "c": 11.908}, "minus_measured": {"volume": 2.71, "a": 0.377, "b": 0.029, "c": 0.943}, "volume_above_measured_percent": 14.3}, {"method": "optB86b-vdW", "program": "VASP 6.6.1", "values": {"volume": 18.68, "a": 7.958, "b": 5.988, "c": 10.975}, "minus_measured": {"volume": -0.23, "a": 0.02, "b": -0.096, "c": 0.01}, "volume_above_measured_percent": -1.2}, {"method": "optB88-vdW", "program": "VASP 6.6.1", "values": {"volume": 18.91, "a": 7.967, "b": 6.062, "c": 10.962}, "minus_measured": {"volume": 0.0, "a": 0.029, "b": -0.022, "c": -0.003}, "volume_above_measured_percent": 0.0}, {"method": "PBE+D3", "program": "our DFT code", "caution": "Some of these results are doubtful; see the notes after them.", "values": {"volume": 20.71, "a": 8.237, "b": 6.229, "c": 11.304}, "minus_measured": {"volume": 1.8, "a": 0.299, "b": 0.145, "c": 0.339}, "volume_above_measured_percent": 9.5, "vCPU_hours": 0.44, "longest_run": "Our DFT code, PBE+D3 relaxation (28 atoms, 16 k-points, 11 steps): 76 s on 4 vCPUs (Intel Xeon)"}, {"method": "rev-vdW-DF2", "program": "VASP 6.6.1", "values": {"volume": 18.87, "a": 7.976, "b": 6.007, "c": 11.03}, "minus_measured": {"volume": -0.04, "a": 0.038, "b": -0.077, "c": 0.065}, "volume_above_measured_percent": -0.2}, {"method": "revPBE+D3", "program": "our DFT code", "caution": "Some of these results are doubtful; see the notes after them.", "values": {"volume": 20.99, "a": 8.305, "b": 6.251, "c": 11.319}, "minus_measured": {"volume": 2.08, "a": 0.367, "b": 0.167, "c": 0.354}, "volume_above_measured_percent": 11.0, "vCPU_hours": 0.6, "longest_run": "Our DFT code, revPBE+D3 relaxation (28 atoms, 12 k-points, 16 steps): 73 s on 4 vCPUs (Intel Xeon)"}, {"method": "rVV10", "program": "VASP 6.6.1", "values": {"volume": 18.9, "a": 7.959, "b": 6.076, "c": 10.945}, "minus_measured": {"volume": -0.01, "a": 0.021, "b": -0.008, "c": -0.02}, "volume_above_measured_percent": 0.0}, {"method": "vdW-DF-cx", "program": "VASP 6.6.1", "values": {"volume": 18.49, "a": 7.952, "b": 5.921, "c": 10.995}, "minus_measured": {"volume": -0.42, "a": 0.014, "b": -0.163, "c": 0.03}, "volume_above_measured_percent": -2.2}, {"method": "vdW-DF2", "program": "VASP 6.6.1", "values": {"volume": 20.76, "a": 8.176, "b": 6.41, "c": 11.09}, "minus_measured": {"volume": 1.85, "a": 0.238, "b": 0.326, "c": 0.125}, "volume_above_measured_percent": 9.8}, {"method": "vdW-DF3-opt2", "program": "VASP 6.6.1", "values": {"volume": 18.63, "a": 7.929, "b": 6.021, "c": 10.926}, "minus_measured": {"volume": -0.28, "a": -0.009, "b": -0.063, "c": -0.039}, "volume_above_measured_percent": -1.5}], "meta-GGAs": [{"method": "LAK", "program": "VASP 6.6.1", "values": {"volume": 19.43, "a": 8.076, "b": 6.085, "c": 11.074}, "minus_measured": {"volume": 0.52, "a": 0.138, "b": 0.001, "c": 0.109}, "volume_above_measured_percent": 2.8}, {"method": "MS2", "program": "VASP 6.6.1", "caution": "Some of these results are doubtful; see the notes after them.", "values": {"volume": 18.76, "a": 7.924, "b": 5.818, "c": 11.395}, "minus_measured": {"volume": -0.15, "a": -0.014, "b": -0.266, "c": 0.43}, "volume_above_measured_percent": -0.8}, {"method": "revTPSS", "program": "VASP 6.6.1", "caution": "Some of these results are doubtful; see the notes after them.", "values": {"volume": 19.1, "a": 7.97, "b": 5.843, "c": 11.482}, "minus_measured": {"volume": 0.19, "a": 0.032, "b": -0.241, "c": 0.517}, "volume_above_measured_percent": 1.0}, {"method": "r²SCAN", "program": "our DFT code", "values": {"volume": 18.91, "a": 8.008, "b": 5.874, "c": 11.257}, "minus_measured": {"volume": 0.0, "a": 0.07, "b": -0.21, "c": 0.292}, "volume_above_measured_percent": 0.0, "vCPU_hours": 0.62, "longest_run": "Our DFT code, r²SCAN single point (28 atoms, 16 k-points, spin-polarised): 43 s on 4 vCPUs (AMD EPYC)"}, {"method": "r²SCAN", "program": "VASP 6.6.1", "values": {"volume": 18.93, "a": 8.003, "b": 5.867, "c": 11.287}, "minus_measured": {"volume": 0.02, "a": 0.065, "b": -0.217, "c": 0.322}, "volume_above_measured_percent": 0.1}, {"method": "r²SCAN+D3", "program": "our DFT code", "caution": "Some of these results are doubtful; see the notes after them.", "values": {"volume": 18.57, "a": 7.947, "b": 5.955, "c": 10.985}, "minus_measured": {"volume": -0.34, "a": 0.009, "b": -0.129, "c": 0.02}, "volume_above_measured_percent": -1.8, "vCPU_hours": 0.78, "longest_run": "Our DFT code, r²SCAN+D3 single point (28 atoms, 24 k-points, spin-polarised): 47 s on 4 vCPUs (Intel Xeon)"}, {"method": "r²SCAN+D4", "program": "our DFT code", "values": {"volume": 18.43, "a": 7.917, "b": 5.959, "c": 10.936}, "minus_measured": {"volume": -0.48, "a": -0.021, "b": -0.125, "c": -0.029}, "volume_above_measured_percent": -2.6, "vCPU_hours": 0.54, "longest_run": "Our DFT code, r²SCAN+D4 single point (28 atoms, 24 k-points, spin-polarised): 44 s on 4 vCPUs (Intel Xeon)"}, {"method": "r²SCAN+rVV10", "program": "our DFT code", "values": {"volume": 18.09, "a": 7.884, "b": 5.899, "c": 10.892}, "minus_measured": {"volume": -0.82, "a": -0.054, "b": -0.185, "c": -0.073}, "volume_above_measured_percent": -4.3, "vCPU_hours": 0.55, "longest_run": "Our DFT code, r²SCAN+rVV10 single point (28 atoms, 16 k-points, spin-polarised): 40 s on 4 vCPUs (Intel Xeon)"}, {"method": "SCAN", "program": "VASP 6.6.1", "values": {"volume": 18.59, "a": 7.951, "b": 5.969, "c": 10.968}, "minus_measured": {"volume": -0.32, "a": 0.013, "b": -0.115, "c": 0.003}, "volume_above_measured_percent": -1.7}], "hybrid functionals": [{"method": "B3LYP", "program": "our DFT code", "caution": "Some of these results are doubtful; see the notes after them.", "values": {"volume": 21.43, "a": 8.371, "b": 6.037, "c": 11.874}, "minus_measured": {"volume": 2.52, "a": 0.433, "b": -0.047, "c": 0.909}, "volume_above_measured_percent": 13.3, "vCPU_hours": 2.2, "longest_run": "Our DFT code, B3LYP relaxation (28 atoms, 8 k-points, 8 steps): 4.5 min on 16 vCPUs (Intel Xeon)"}, {"method": "HSE06", "program": "our DFT code", "caution": "Some of these results are doubtful; see the notes after them.", "values": {"volume": 20.27, "a": 8.213, "b": 5.929, "c": 11.656}, "minus_measured": {"volume": 1.36, "a": 0.275, "b": -0.155, "c": 0.691}, "volume_above_measured_percent": 7.2, "vCPU_hours": 1.8, "longest_run": "Our DFT code, HSE06 relaxation (28 atoms, 8 k-points, 9 steps): 1.7 min on 16 vCPUs (Intel Xeon)"}, {"method": "HSE06+D3", "program": "our DFT code", "caution": "Some of these results are doubtful; see the notes after them.", "values": {"volume": 20.63, "a": 8.227, "b": 6.237, "c": 11.256}, "minus_measured": {"volume": 1.72, "a": 0.289, "b": 0.153, "c": 0.291}, "volume_above_measured_percent": 9.1, "vCPU_hours": 1.3, "longest_run": "Our DFT code, HSE06+D3 relaxation (28 atoms, 8 k-points, 8 steps): 84 s on 16 vCPUs (AMD EPYC)"}, {"method": "HSEsol", "program": "our DFT code", "caution": "Some of these results are doubtful; see the notes after them.", "values": {"volume": 18.8, "a": 8.026, "b": 5.787, "c": 11.332}, "minus_measured": {"volume": -0.11, "a": 0.088, "b": -0.297, "c": 0.367}, "volume_above_measured_percent": -0.6, "vCPU_hours": 3.6, "longest_run": "Our DFT code, HSEsol relaxation (28 atoms, 8 k-points, 11 steps): 8.0 min on 16 vCPUs (AMD EPYC)"}, {"method": "PBE0", "program": "our DFT code", "caution": "Some of these results are doubtful; see the notes after them.", "values": {"volume": 20.19, "a": 8.209, "b": 5.921, "c": 11.633}, "minus_measured": {"volume": 1.28, "a": 0.271, "b": -0.163, "c": 0.668}, "volume_above_measured_percent": 6.8, "vCPU_hours": 1.8, "longest_run": "Our DFT code, PBE0 relaxation (28 atoms, 8 k-points, 9 steps): 2.0 min on 16 vCPUs (Intel Xeon)"}, {"method": "r²SCAN0", "program": "our DFT code", "caution": "Some of these results are doubtful; see the notes after them.", "values": {"volume": 19.14, "a": 8.135, "b": 5.841, "c": 11.278}, "minus_measured": {"volume": 0.23, "a": 0.197, "b": -0.243, "c": 0.313}, "volume_above_measured_percent": 1.2, "vCPU_hours": 2.2, "longest_run": "Our DFT code, r²SCAN0 relaxation (28 atoms, 8 k-points, 8 steps): 4.3 min on 16 vCPUs (Intel Xeon)"}, {"method": "r²SCANh", "program": "our DFT code", "values": {"volume": 18.99, "a": 8.045, "b": 5.863, "c": 11.273}, "minus_measured": {"volume": 0.08, "a": 0.107, "b": -0.221, "c": 0.308}, "volume_above_measured_percent": 0.4, "vCPU_hours": 1.3, "longest_run": "Our DFT code, r²SCANh single point with band energies (28 atoms, 18 k-points, bands at 2 k-points): 54 s on 16 vCPUs (AMD EPYC)"}]}, "without_a_value": [{"methods": ["OFR2 in VASP"], "why": "Our set-up doesn't run it."}, {"methods": ["AFQMC on the volume, on r²SCAN in our DFT code"], "why": "Our set-up doesn't run it: Its cell has over 168 electrons to be walked, which is too many for the memory that a run is given here."}], "notes_on_the_results": {"notes_on_several_methods": [{"methods": ["LDA", "AM05", "BLYP", "PBE", "PBEsol", "revPBE", "RPBE", "BEEF-vdW", "MS2", "revTPSS", "B3LYP", "HSE06", "HSEsol", "PBE0", "r²SCAN0"], "note": "Its relaxation moved far from the starting structure, so its bonding may differ from the real crystal's."}, {"methods": ["PBE+D3", "revPBE+D3", "r²SCAN+D3", "HSE06+D3"], "note": "D3's coefficients change steeply with this crystal's size, which may have given it a false cell, energy, modulus or magnetic order."}]}}